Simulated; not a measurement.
{"formula": "Lu", "space_group": "P6_3/mmc", "property": "heat capacity and entropy", "units": {"heat capacity": "J/(K·mol of atoms)", "standard entropy": "J/(K·mol of atoms)"}, "notes": ["A measured heat capacity is at constant pressure, and so tends to lie above one at constant volume. It also includes any share of the spins and of the conduction electrons.", "A measured entropy includes any share of the spins and of the conduction electrons, and what expansion adds, which a value at a fixed volume leaves out.", "The starting structure is a measured one from the Crystallography Open Database, with 2 atoms in the primitive cell.", "Each ground state has the lowest of a few collinear magnetic orders, which needn't be the real crystal's.", "A method without structure_from relaxed the crystal itself. Its time sums all of its runs on this crystal, with any search of magnetic orders. A method with structure_from starts from that ground state, whose runs its time leaves out, and so does one with relaxed_again_from, which then relaxes the crystal by its own method. Runs on elements and free atoms, which many crystals share, are mostly left out too. Machines differ, so like runs' times can differ severalfold. K-points are counted before symmetry."], "measured": [{"quantity": "heat capacity", "value": 26.9, "conditions": "at 298 K", "source": "quoted by the CRC Handbook of Chemistry and Physics, 2000"}, {"quantity": "standard entropy", "value": 51, "conditions": "at 298 K", "source": "quoted by the CRC Handbook of Chemistry and Physics, 2000"}], "calculated": {"learned potentials": [{"method": "PET-OMat, quasi-harmonic to first order, at constant pressure, on a structure that the potential relaxed and DFT didn't, at 300 K", "program": "the learned potential PET-OMat", "relaxed_again_from": "r²SCAN", "calculation": "quasi-harmonic phonons in a learned potential", "values": {"heat capacity": 24.8}, "minus_measured": {"heat capacity": -2.1}, "vCPU_hours": 0.047, "longest_run": "The learned potential PET-OMat, relaxation, and quasi-harmonic phonons in supercells (2-atom unit cell): 30 s on 4 vCPUs (Intel Xeon)"}], "GGAs": [{"method": "PBEsol, quasi-harmonic to first order, at constant pressure, with the electrons' part, if any, at 300 K, on the crystal relaxed again in that", "program": "The DFT code; the learned potential PET-MAD; the learned potential PET-OMat", "relaxed_again_from": "r²SCAN", "calculation": "quasi-harmonic phonons", "notes": ["Learned potentials only chose its wavevectors and screened its stability."], "values": {"heat capacity": 25.9}, "minus_measured": {"heat capacity": -1.0}, "vCPU_hours": 0.79, "longest_run": "PBEsol single point (8 atoms, 140 k-points): 68 s on 4 vCPUs (Intel Xeon)"}], "meta-GGAs": [{"method": "r²SCAN, quasi-harmonic to first order, at constant pressure, with the electrons' part, if any, at 300 K", "program": "The DFT code; the learned potential PET-OMat", "structure_from": "r²SCAN", "calculation": "quasi-harmonic phonons", "magnetic_order_of_its_ground_state": "ferromagnetic", "notes": ["Learned potentials only chose its wavevectors and screened its stability."], "values": {"heat capacity": 25.4}, "minus_measured": {"heat capacity": -1.5}, "vCPU_hours": 6.9, "longest_run": "r²SCAN single point (8 atoms, 144 k-points, spin-polarised): 3.1 min on 16 vCPUs (Intel Xeon)"}]}, "without_a_value": [{"methods": ["quasi-harmonic phonons in a learned potential (potential: PET-MAD), on r²SCAN"], "why": "Our set-up doesn't run it: PET-MAD learned from calculations without spin."}, {"methods": ["quasi-harmonic phonons in a learned potential (potential: PET-OMAD), on r²SCAN"]}]}